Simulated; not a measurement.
{"formula": "Pd", "space_group": "Fm-3m", "property": "Sommerfeld coefficient", "units": {"Sommerfeld coefficient": "mJ/(mol K²)"}, "notes": ["A measured coefficient includes the enhancement of the electrons' mass by phonons and by spin fluctuations.", "The measured volume is a single paper's, mostly at room temperature, and other papers' can differ from it by 1 or 2%.", "A value from a ground state's bands leaves out spin–orbit coupling.", "The starting structure is a measured one from the Crystallography Open Database, with 1 atom in the primitive cell.", "Each ground state has the lowest of a few collinear magnetic orders, which needn't be the real crystal's.", "A method without structure_from relaxed the crystal itself. Its time sums all of its runs on this crystal, with any search of magnetic orders. A method with structure_from starts from that ground state, whose runs its time leaves out, and so does one with relaxed_again_from, which then relaxes the crystal by its own method. Runs on elements and free atoms, which many crystals share, are mostly left out too. Machines differ, so like runs' times can differ severalfold. K-points are counted before symmetry."], "measured": [{"quantity": "Sommerfeld coefficient", "value": 9.45, "source": "quoted by Jesche et al., arXiv:1204.6355, 2012"}], "calculated": {"the local density approximation": [{"method": "LDA's bands alone, averaged over about 0.1 eV", "program": "our DFT code", "values": {"Sommerfeld coefficient": 5.53}, "minus_measured": {"Sommerfeld coefficient": -3.92}, "volume_above_measured_percent": -3.9, "magnetic_order": "none", "vCPU_hours": 0.02, "longest_run": "Our DFT code, LDA single point (2 atoms, 2,048 k-points, spin-polarised, light settings): 4 s on 4 vCPUs (AMD EPYC)"}], "GGAs": [{"method": "AM05's bands alone, averaged over about 0.1 eV", "program": "VASP 6.6.1", "values": {"Sommerfeld coefficient": 5.82}, "minus_measured": {"Sommerfeld coefficient": -3.63}, "volume_above_measured_percent": -1.5, "magnetic_order": "none"}, {"method": "BLYP's bands alone, averaged over about 0.1 eV", "program": "our DFT code", "qualified_as": {"Sommerfeld coefficient": "in its own ferromagnetic order"}, "values": {"Sommerfeld coefficient": 5.23}, "minus_measured": {"Sommerfeld coefficient": -4.22}, "volume_above_measured_percent": 11.2, "magnetic_order": "ferromagnetic, undecided", "vCPU_hours": 0.088, "longest_run": "Our DFT code, BLYP relaxation (1 atom, 23×23×23 k-mesh, spin-polarised, 4 steps): 18 s on 4 vCPUs (Intel Xeon)"}, {"method": "PBE's bands alone, averaged over about 0.1 eV", "program": "our DFT code", "values": {"Sommerfeld coefficient": 6.06}, "minus_measured": {"Sommerfeld coefficient": -3.39}, "volume_above_measured_percent": 4.1, "magnetic_order": "none", "vCPU_hours": 0.052, "longest_run": "Our DFT code, PBE single point (1 atom, 15×15×15 k-mesh, spin-polarised, light settings): 7 s on 4 vCPUs (AMD EPYC)"}, {"method": "PBEsol's bands alone, averaged over about 0.1 eV", "program": "our DFT code", "values": {"Sommerfeld coefficient": 5.74}, "minus_measured": {"Sommerfeld coefficient": -3.71}, "volume_above_measured_percent": -1.1, "magnetic_order": "none", "vCPU_hours": 0.053, "longest_run": "Our DFT code, PBEsol relaxation (1 atom, 24×24×24 k-mesh, 5 steps): 8 s on 4 vCPUs (AMD EPYC)"}, {"method": "revPBE's bands alone, averaged over about 0.1 eV", "program": "our DFT code", "qualified_as": {"Sommerfeld coefficient": "in its own ferromagnetic order"}, "values": {"Sommerfeld coefficient": 5.32}, "minus_measured": {"Sommerfeld coefficient": -4.13}, "volume_above_measured_percent": 6.4, "magnetic_order": "ferromagnetic, undecided", "vCPU_hours": 0.08, "longest_run": "Our DFT code, revPBE relaxation (1 atom, 24×24×24 k-mesh, spin-polarised, 2 steps): 12 s on 4 vCPUs (AMD EPYC)"}, {"method": "RPBE's bands alone, averaged over about 0.1 eV", "program": "our DFT code", "qualified_as": {"Sommerfeld coefficient": "in its own ferromagnetic order"}, "values": {"Sommerfeld coefficient": 5.22}, "minus_measured": {"Sommerfeld coefficient": -4.23}, "volume_above_measured_percent": 7.3, "magnetic_order": "ferromagnetic, undecided", "vCPU_hours": 0.069, "longest_run": "Our DFT code, RPBE relaxation (1 atom, 24×24×24 k-mesh, spin-polarised, 4 steps): 11 s on 4 vCPUs (AMD EPYC)"}], "GGAs with dispersion forces": [{"method": "BEEF-vdW's bands alone, averaged over about 0.1 eV", "program": "VASP 6.6.1", "qualified_as": {"Sommerfeld coefficient": "in its own ferromagnetic order"}, "values": {"Sommerfeld coefficient": 4.38}, "minus_measured": {"Sommerfeld coefficient": -5.07}, "volume_above_measured_percent": 7.7, "magnetic_order": "ferromagnetic"}, {"method": "optB86b-vdW's bands alone, averaged over about 0.1 eV", "program": "VASP 6.6.1", "qualified_as": {"Sommerfeld coefficient": "in its own ferromagnetic order"}, "values": {"Sommerfeld coefficient": 5.64}, "minus_measured": {"Sommerfeld coefficient": -3.81}, "volume_above_measured_percent": 1.4, "magnetic_order": "ferromagnetic, undecided"}, {"method": "optB88-vdW's bands alone, averaged over about 0.1 eV", "program": "VASP 6.6.1", "qualified_as": {"Sommerfeld coefficient": "in its own ferromagnetic order"}, "values": {"Sommerfeld coefficient": 5.65}, "minus_measured": {"Sommerfeld coefficient": -3.8}, "volume_above_measured_percent": 4.0, "magnetic_order": "ferromagnetic, undecided"}, {"method": "PBE+D3's bands alone, averaged over about 0.1 eV", "program": "our DFT code", "values": {"Sommerfeld coefficient": 5.77}, "minus_measured": {"Sommerfeld coefficient": -3.68}, "volume_above_measured_percent": 0.0, "magnetic_order": "none", "vCPU_hours": 0.031, "longest_run": "Our DFT code, PBE+D3 single point (2 atoms, 2,048 k-points, spin-polarised, light settings): 8 s on 4 vCPUs (Intel Xeon)"}, {"method": "rev-vdW-DF2's bands alone, averaged over about 0.1 eV", "program": "VASP 6.6.1", "qualified_as": {"Sommerfeld coefficient": "in its own ferromagnetic order"}, "values": {"Sommerfeld coefficient": 5.7}, "minus_measured": {"Sommerfeld coefficient": -3.75}, "volume_above_measured_percent": 1.8, "magnetic_order": "ferromagnetic, undecided"}, {"method": "revPBE+D3's bands alone, averaged over about 0.1 eV", "program": "our DFT code", "values": {"Sommerfeld coefficient": 5.61}, "minus_measured": {"Sommerfeld coefficient": -3.84}, "volume_above_measured_percent": -1.9, "magnetic_order": "none", "vCPU_hours": 0.031, "longest_run": "Our DFT code, revPBE+D3 relaxation (1 atom, 24×24×24 k-mesh, 4 steps): 8 s on 4 vCPUs (Intel Xeon)"}, {"method": "rVV10's bands alone, averaged over about 0.1 eV", "program": "VASP 6.6.1", "qualified_as": {"Sommerfeld coefficient": "in its own ferromagnetic order"}, "values": {"Sommerfeld coefficient": 4.72}, "minus_measured": {"Sommerfeld coefficient": -4.73}, "volume_above_measured_percent": 7.2, "magnetic_order": "ferromagnetic, undecided"}, {"method": "vdW-DF-cx's bands alone, averaged over about 0.1 eV", "program": "VASP 6.6.1", "qualified_as": {"Sommerfeld coefficient": "in its own ferromagnetic order"}, "values": {"Sommerfeld coefficient": 5.72}, "minus_measured": {"Sommerfeld coefficient": -3.73}, "volume_above_measured_percent": -0.4, "magnetic_order": "ferromagnetic, undecided"}, {"method": "vdW-DF2's bands alone, averaged over about 0.1 eV", "program": "VASP 6.6.1", "qualified_as": {"Sommerfeld coefficient": "in its own ferromagnetic order"}, "values": {"Sommerfeld coefficient": 5.14}, "minus_measured": {"Sommerfeld coefficient": -4.31}, "volume_above_measured_percent": 16.1, "magnetic_order": "ferromagnetic, undecided"}, {"method": "vdW-DF3-opt2's bands alone, averaged over about 0.1 eV", "program": "VASP 6.6.1", "qualified_as": {"Sommerfeld coefficient": "in its own ferromagnetic order"}, "values": {"Sommerfeld coefficient": 5.73}, "minus_measured": {"Sommerfeld coefficient": -3.72}, "volume_above_measured_percent": 1.4, "magnetic_order": "ferromagnetic, undecided"}], "meta-GGAs": [{"method": "LAK's bands alone, averaged over about 0.1 eV", "program": "VASP 6.6.1", "qualified_as": {"Sommerfeld coefficient": "in its own ferromagnetic order"}, "values": {"Sommerfeld coefficient": 3.61}, "minus_measured": {"Sommerfeld coefficient": -5.84}, "volume_above_measured_percent": 10.7, "magnetic_order": "ferromagnetic"}, {"method": "MS2's bands alone, averaged over about 0.1 eV", "program": "VASP 6.6.1", "qualified_as": {"Sommerfeld coefficient": "in its own ferromagnetic order"}, "values": {"Sommerfeld coefficient": 2.96}, "minus_measured": {"Sommerfeld coefficient": -6.49}, "volume_above_measured_percent": -0.4, "magnetic_order": "ferromagnetic"}, {"method": "OFR2's bands alone, averaged over about 0.1 eV", "program": "VASP 6.6.1", "qualified_as": {"Sommerfeld coefficient": "in its own ferromagnetic order"}, "values": {"Sommerfeld coefficient": 4.92}, "minus_measured": {"Sommerfeld coefficient": -4.53}, "volume_above_measured_percent": -0.3, "magnetic_order": "ferromagnetic, undecided"}, {"method": "revTPSS's bands alone, averaged over about 0.1 eV", "program": "VASP 6.6.1", "qualified_as": {"Sommerfeld coefficient": "in its own ferromagnetic order"}, "values": {"Sommerfeld coefficient": 4.59}, "minus_measured": {"Sommerfeld coefficient": -4.86}, "volume_above_measured_percent": -0.9, "magnetic_order": "ferromagnetic, undecided"}, {"method": "r²SCAN's bands alone, averaged over about 0.1 eV", "program": "our DFT code", "qualified_as": {"Sommerfeld coefficient": "in its own ferromagnetic order"}, "values": {"Sommerfeld coefficient": 3.25}, "minus_measured": {"Sommerfeld coefficient": -6.2}, "volume_above_measured_percent": 1.7, "magnetic_order": "ferromagnetic", "vCPU_hours": 0.1, "longest_run": "Our DFT code, r²SCAN relaxation (1 atom, 24×24×24 k-mesh, spin-polarised, 4 steps): 12 s on 4 vCPUs (AMD EPYC)"}, {"method": "r²SCAN's bands alone, averaged over about 0.1 eV", "program": "VASP 6.6.1", "qualified_as": {"Sommerfeld coefficient": "in its own ferromagnetic order"}, "values": {"Sommerfeld coefficient": 3.17}, "minus_measured": {"Sommerfeld coefficient": -6.28}, "volume_above_measured_percent": 2.0, "magnetic_order": "ferromagnetic"}, {"method": "r²SCAN+D3's bands alone, averaged over about 0.1 eV", "program": "our DFT code", "qualified_as": {"Sommerfeld coefficient": "in its own ferromagnetic order"}, "values": {"Sommerfeld coefficient": 3.22}, "minus_measured": {"Sommerfeld coefficient": -6.23}, "volume_above_measured_percent": -0.1, "magnetic_order": "ferromagnetic", "vCPU_hours": 0.13, "longest_run": "Our DFT code, r²SCAN+D3 single point (4 atoms, 1,024 k-points, spin-polarised, light settings): 18 s on 4 vCPUs (AMD EPYC)"}, {"method": "r²SCAN+D4's bands alone, averaged over about 0.1 eV", "program": "our DFT code", "qualified_as": {"Sommerfeld coefficient": "in its own ferromagnetic order"}, "values": {"Sommerfeld coefficient": 3.23}, "minus_measured": {"Sommerfeld coefficient": -6.22}, "volume_above_measured_percent": 0.9, "magnetic_order": "ferromagnetic", "vCPU_hours": 0.13, "longest_run": "Our DFT code, r²SCAN+D4 single point (4 atoms, 1,024 k-points, spin-polarised, light settings): 20 s on 4 vCPUs (AMD EPYC)"}, {"method": "r²SCAN+rVV10's bands alone, averaged over about 0.1 eV", "program": "our DFT code", "qualified_as": {"Sommerfeld coefficient": "in its own ferromagnetic order"}, "values": {"Sommerfeld coefficient": 3.2}, "minus_measured": {"Sommerfeld coefficient": -6.25}, "volume_above_measured_percent": 0.3, "magnetic_order": "ferromagnetic", "vCPU_hours": 0.12, "longest_run": "Our DFT code, r²SCAN+rVV10 relaxation (1 atom, 24×24×24 k-mesh, spin-polarised, 4 steps): 15 s on 4 vCPUs (AMD EPYC)"}, {"method": "SCAN's bands alone, averaged over about 0.1 eV", "program": "VASP 6.6.1", "qualified_as": {"Sommerfeld coefficient": "in its own ferromagnetic order"}, "values": {"Sommerfeld coefficient": 3.02}, "minus_measured": {"Sommerfeld coefficient": -6.43}, "volume_above_measured_percent": 0.7, "magnetic_order": "ferromagnetic"}]}}